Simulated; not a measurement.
{"formula": "V4O7", "space_group": "P-1", "property": "cell", "units": {"volume": "Å³ per atom", "a": "Å", "b": "Å", "c": "Å", "α": "degrees", "β": "degrees", "γ": "degrees"}, "notes": ["The measured volume is a single paper's, mostly at room temperature, and other papers' can differ from it by 1 or 2%.", "A calculated cell leaves out zero-point and thermal expansion, unless its method names them.", "The starting structure is a measured one from the Crystallography Open Database, with 22 atoms in the primitive cell.", "The ground states with a U are in r²SCAN+U (U = 1 eV on V) and PBE+U (U = 2.4 eV on V).", "Each ground state has the lowest of a few collinear magnetic orders, which needn't be the real crystal's.", "The measured cell has been carried to the calculated one's setting, which needn't be its paper's.", "A method without structure_from relaxed the crystal itself. Its time sums all of its runs on this crystal, with any search of magnetic orders. A method with structure_from starts from that ground state, whose runs its time leaves out, and so does one with relaxed_again_from, which then relaxes the crystal by its own method. Runs on elements and free atoms, which many crystals share, are mostly left out too. Machines differ, so like runs' times can differ severalfold. K-points are counted before symmetry."], "notes_on_several_methods": [{"methods": ["LDA", "AM05", "BLYP", "PBE", "PBEsol", "revPBE", "RPBE", "BEEF-vdW", "optB86b-vdW", "optB88-vdW", "PBE+D3", "rev-vdW-DF2", "revPBE+D3", "rVV10", "vdW-DF-cx", "vdW-DF2", "vdW-DF3-opt2", "LAK", "revTPSS", "r²SCAN", "r²SCAN+D3", "r²SCAN+D4", "r²SCAN+rVV10", "SCAN"], "note": "The ground state's runs didn't search the filling of the open d or f shell, so a state of lower energy, perhaps with a gap, may have been missed."}], "measured": [{"quantity": "volume", "value": 10.04, "conditions": "at an unlisted temperature", "source": "Marezio et al., Journal of Solid State Chemistry 6, 419, 1973; COD 1528718"}, {"quantity": "a", "value": 5.514, "conditions": "at an unlisted temperature", "source": "Marezio et al., Journal of Solid State Chemistry 6, 419, 1973; COD 1528718"}, {"quantity": "b", "value": 6.797, "conditions": "at an unlisted temperature", "source": "Marezio et al., Journal of Solid State Chemistry 6, 419, 1973; COD 1528718"}, {"quantity": "c", "value": 7.004, "conditions": "at an unlisted temperature", "source": "Marezio et al., Journal of Solid State Chemistry 6, 419, 1973; COD 1528718"}, {"quantity": "α", "value": 63.97, "conditions": "at an unlisted temperature", "source": "Marezio et al., Journal of Solid State Chemistry 6, 419, 1973; COD 1528718"}, {"quantity": "β", "value": 70.7, "conditions": "at an unlisted temperature", "source": "Marezio et al., Journal of Solid State Chemistry 6, 419, 1973; COD 1528718"}, {"quantity": "γ", "value": 75.46, "conditions": "at an unlisted temperature", "source": "Marezio et al., Journal of Solid State Chemistry 6, 419, 1973; COD 1528718"}], "calculated": {"the local density approximation": [{"method": "LDA", "program": "our DFT code", "values": {"volume": 9.2, "a": 5.305, "b": 6.57, "c": 6.992, "α": 64.03, "β": 69.16, "γ": 73.55}, "minus_measured": {"volume": -0.84, "a": -0.209, "b": -0.227, "c": -0.012, "α": 0.06, "β": -1.54, "γ": -1.91}, "volume_above_measured_percent": -8.4, "magnetic_order": "ferromagnetic, undecided", "vCPU_hours": 22, "longest_run": "Our DFT code, LDA relaxation (22 atoms, 175 k-points, spin-polarised, 24 steps): 18 min on 16 vCPUs (Intel Xeon)"}], "GGAs": [{"method": "AM05", "program": "VASP 6.6.1", "values": {"volume": 9.5, "a": 5.38, "b": 6.646, "c": 7.052, "α": 63.93, "β": 69.08, "γ": 73.37}, "minus_measured": {"volume": -0.54, "a": -0.134, "b": -0.151, "c": 0.048, "α": -0.04, "β": -1.62, "γ": -2.09}, "volume_above_measured_percent": -5.4, "magnetic_order": "ferromagnetic, undecided"}, {"method": "BLYP", "program": "our DFT code", "values": {"volume": 10.51, "a": 5.608, "b": 6.883, "c": 7.111, "α": 64.3, "β": 70.55, "γ": 75.11}, "minus_measured": {"volume": 0.47, "a": 0.094, "b": 0.086, "c": 0.107, "α": 0.33, "β": -0.15, "γ": -0.35}, "volume_above_measured_percent": 4.6, "magnetic_order": "ferromagnetic", "vCPU_hours": 41, "longest_run": "Our DFT code, BLYP relaxation (44 atoms, 96 k-points, spin-polarised, 16 steps): 19 min on 16 vCPUs (AMD EPYC)"}, {"method": "PBE", "program": "VASP 6.6.1", "values": {"volume": 10.2, "a": 5.549, "b": 6.811, "c": 7.053, "α": 64.28, "β": 70.5, "γ": 75.04}, "minus_measured": {"volume": 0.16, "a": 0.035, "b": 0.014, "c": 0.049, "α": 0.31, "β": -0.2, "γ": -0.42}, "volume_above_measured_percent": 1.6, "magnetic_order": "ferromagnetic"}, {"method": "PBE", "program": "our DFT code", "values": {"volume": 10.19, "a": 5.55, "b": 6.808, "c": 7.051, "α": 64.29, "β": 70.5, "γ": 75.02}, "minus_measured": {"volume": 0.15, "a": 0.036, "b": 0.011, "c": 0.047, "α": 0.32, "β": -0.2, "γ": -0.44}, "volume_above_measured_percent": 1.5, "magnetic_order": "ferromagnetic", "vCPU_hours": 37, "longest_run": "Our DFT code, PBE relaxation (44 atoms, 100 k-points, spin-polarised, 15 steps): 34 min on 16 vCPUs (Intel Xeon)"}, {"method": "PBEsol", "program": "our DFT code", "values": {"volume": 9.84, "a": 5.484, "b": 6.722, "c": 6.973, "α": 64.33, "β": 70.52, "γ": 75}, "minus_measured": {"volume": -0.2, "a": -0.03, "b": -0.075, "c": -0.031, "α": 0.36, "β": -0.18, "γ": -0.46}, "volume_above_measured_percent": -2.0, "magnetic_order": "ferromagnetic", "vCPU_hours": 35, "longest_run": "Our DFT code, PBEsol relaxation (44 atoms, 105 k-points, spin-polarised, 15 steps): 37 min on 16 vCPUs (AMD EPYC)"}, {"method": "PBEsol", "program": "VASP 6.6.1", "values": {"volume": 9.85, "a": 5.483, "b": 6.726, "c": 6.977, "α": 64.32, "β": 70.53, "γ": 75.02}, "minus_measured": {"volume": -0.19, "a": -0.031, "b": -0.071, "c": -0.027, "α": 0.35, "β": -0.17, "γ": -0.44}, "volume_above_measured_percent": -1.9, "magnetic_order": "ferromagnetic"}, {"method": "revPBE", "program": "our DFT code", "values": {"volume": 10.39, "a": 5.586, "b": 6.854, "c": 7.097, "α": 64.24, "β": 70.45, "γ": 75}, "minus_measured": {"volume": 0.35, "a": 0.072, "b": 0.057, "c": 0.093, "α": 0.27, "β": -0.25, "γ": -0.46}, "volume_above_measured_percent": 3.5, "magnetic_order": "ferromagnetic", "vCPU_hours": 40, "longest_run": "Our DFT code, revPBE single point (44 atoms, 48 k-points, spin-polarised, light settings): 23 min on 16 vCPUs (AMD EPYC)"}, {"method": "RPBE", "program": "our DFT code", "values": {"volume": 10.46, "a": 5.598, "b": 6.871, "c": 7.114, "α": 64.25, "β": 70.44, "γ": 75.01}, "minus_measured": {"volume": 0.42, "a": 0.084, "b": 0.074, "c": 0.11, "α": 0.28, "β": -0.26, "γ": -0.45}, "volume_above_measured_percent": 4.2, "magnetic_order": "ferromagnetic", "vCPU_hours": 38, "longest_run": "Our DFT code, RPBE relaxation (44 atoms, 100 k-points, spin-polarised, 12 steps): 29 min on 16 vCPUs (Intel Xeon)"}], "GGAs with dispersion forces": [{"method": "BEEF-vdW", "program": "VASP 6.6.1", "values": {"volume": 10.34, "a": 5.577, "b": 6.843, "c": 7.067, "α": 64.38, "β": 70.61, "γ": 75.23}, "minus_measured": {"volume": 0.3, "a": 0.063, "b": 0.046, "c": 0.063, "α": 0.41, "β": -0.09, "γ": -0.23}, "volume_above_measured_percent": 2.9, "magnetic_order": "ferromagnetic"}, {"method": "optB86b-vdW", "program": "VASP 6.6.1", "values": {"volume": 10.0, "a": 5.508, "b": 6.76, "c": 7.005, "α": 64.42, "β": 70.68, "γ": 75.21}, "minus_measured": {"volume": -0.04, "a": -0.006, "b": -0.037, "c": 0.001, "α": 0.45, "β": -0.02, "γ": -0.25}, "volume_above_measured_percent": -0.4, "magnetic_order": "ferromagnetic"}, {"method": "optB88-vdW", "program": "VASP 6.6.1", "values": {"volume": 10.11, "a": 5.53, "b": 6.786, "c": 7.023, "α": 64.43, "β": 70.68, "γ": 75.24}, "minus_measured": {"volume": 0.07, "a": 0.016, "b": -0.011, "c": 0.019, "α": 0.46, "β": -0.02, "γ": -0.22}, "volume_above_measured_percent": 0.7, "magnetic_order": "ferromagnetic"}, {"method": "PBE+D3", "program": "our DFT code", "values": {"volume": 9.99, "a": 5.508, "b": 6.756, "c": 6.999, "α": 64.44, "β": 70.65, "γ": 75.17}, "minus_measured": {"volume": -0.05, "a": -0.006, "b": -0.041, "c": -0.005, "α": 0.47, "β": -0.05, "γ": -0.29}, "volume_above_measured_percent": -0.5, "magnetic_order": "ferromagnetic", "vCPU_hours": 30, "longest_run": "Our DFT code, PBE+D3 relaxation (44 atoms, 100 k-points, spin-polarised, 14 steps): 14 min on 16 vCPUs (AMD EPYC)"}, {"method": "rev-vdW-DF2", "program": "VASP 6.6.1", "values": {"volume": 10.02, "a": 5.513, "b": 6.766, "c": 7.009, "α": 64.41, "β": 70.68, "γ": 75.2}, "minus_measured": {"volume": -0.02, "a": -0.001, "b": -0.031, "c": 0.005, "α": 0.44, "β": -0.02, "γ": -0.26}, "volume_above_measured_percent": -0.2, "magnetic_order": "ferromagnetic"}, {"method": "revPBE+D3", "program": "our DFT code", "values": {"volume": 9.97, "a": 5.498, "b": 6.748, "c": 6.993, "α": 64.55, "β": 70.79, "γ": 75.32}, "minus_measured": {"volume": -0.07, "a": -0.016, "b": -0.049, "c": -0.011, "α": 0.58, "β": 0.09, "γ": -0.14}, "volume_above_measured_percent": -0.7, "magnetic_order": "ferromagnetic", "vCPU_hours": 36, "longest_run": "Our DFT code, revPBE+D3 relaxation (44 atoms, 105 k-points, spin-polarised, 12 steps): 21 min on 16 vCPUs (AMD EPYC)"}, {"method": "rVV10", "program": "VASP 6.6.1", "values": {"volume": 10.32, "a": 5.569, "b": 6.835, "c": 7.062, "α": 64.46, "β": 70.73, "γ": 75.31}, "minus_measured": {"volume": 0.28, "a": 0.055, "b": 0.038, "c": 0.058, "α": 0.49, "β": 0.03, "γ": -0.15}, "volume_above_measured_percent": 2.8, "magnetic_order": "ferromagnetic"}, {"method": "vdW-DF-cx", "program": "VASP 6.6.1", "values": {"volume": 9.91, "a": 5.491, "b": 6.738, "c": 6.987, "α": 64.42, "β": 70.67, "γ": 75.18}, "minus_measured": {"volume": -0.13, "a": -0.023, "b": -0.059, "c": -0.017, "α": 0.45, "β": -0.03, "γ": -0.28}, "volume_above_measured_percent": -1.3, "magnetic_order": "ferromagnetic"}, {"method": "vdW-DF2", "program": "VASP 6.6.1", "values": {"volume": 10.71, "a": 5.646, "b": 6.925, "c": 7.135, "α": 64.47, "β": 70.74, "γ": 75.36}, "minus_measured": {"volume": 0.67, "a": 0.132, "b": 0.128, "c": 0.131, "α": 0.5, "β": 0.04, "γ": -0.1}, "volume_above_measured_percent": 6.7, "magnetic_order": "ferromagnetic"}, {"method": "vdW-DF3-opt2", "program": "VASP 6.6.1", "values": {"volume": 9.98, "a": 5.505, "b": 6.756, "c": 6.999, "α": 64.42, "β": 70.68, "γ": 75.2}, "minus_measured": {"volume": -0.06, "a": -0.009, "b": -0.041, "c": -0.005, "α": 0.45, "β": -0.02, "γ": -0.26}, "volume_above_measured_percent": -0.6, "magnetic_order": "ferromagnetic"}], "meta-GGAs": [{"method": "LAK", "program": "VASP 6.6.1", "values": {"volume": 10.34, "a": 5.586, "b": 6.895, "c": 7.005, "α": 63.37, "β": 71.63, "γ": 76.51}, "minus_measured": {"volume": 0.3, "a": 0.072, "b": 0.098, "c": 0.001, "α": -0.6, "β": 0.93, "γ": 1.05}, "volume_above_measured_percent": 3.0, "magnetic_order": "ferromagnetic"}, {"method": "MS2", "program": "VASP 6.6.1", "values": {"volume": 10.1, "a": 5.54, "b": 6.82, "c": 6.98, "α": 63.45, "β": 71.35, "γ": 76.4}, "minus_measured": {"volume": 0.06, "a": 0.026, "b": 0.023, "c": -0.024, "α": -0.52, "β": 0.65, "γ": 0.94}, "volume_above_measured_percent": 0.6, "magnetic_order": "ferromagnetic"}, {"method": "revTPSS", "program": "VASP 6.6.1", "values": {"volume": 10.05, "a": 5.526, "b": 6.783, "c": 7.019, "α": 64.29, "β": 70.29, "γ": 75.03}, "minus_measured": {"volume": 0.01, "a": 0.012, "b": -0.014, "c": 0.015, "α": 0.32, "β": -0.41, "γ": -0.43}, "volume_above_measured_percent": 0.1, "magnetic_order": "ferromagnetic"}, {"method": "r²SCAN", "program": "our DFT code", "values": {"volume": 10.01, "a": 5.543, "b": 6.769, "c": 6.972, "α": 64.39, "β": 70.29, "γ": 75.18}, "minus_measured": {"volume": -0.03, "a": 0.029, "b": -0.028, "c": -0.032, "α": 0.42, "β": -0.41, "γ": -0.28}, "volume_above_measured_percent": -0.3, "magnetic_order": "ferromagnetic", "vCPU_hours": 42, "longest_run": "Our DFT code, r²SCAN relaxation (44 atoms, 105 k-points, spin-polarised, 13 steps): 29 min on 16 vCPUs (Intel Xeon)"}, {"method": "r²SCAN", "program": "VASP 6.6.1", "values": {"volume": 10.01, "a": 5.544, "b": 6.768, "c": 6.973, "α": 64.39, "β": 70.28, "γ": 75.16}, "minus_measured": {"volume": -0.03, "a": 0.03, "b": -0.029, "c": -0.031, "α": 0.42, "β": -0.42, "γ": -0.3}, "volume_above_measured_percent": -0.3, "magnetic_order": "ferromagnetic"}, {"method": "r²SCAN+D3", "program": "our DFT code", "values": {"volume": 9.92, "a": 5.525, "b": 6.746, "c": 6.95, "α": 64.44, "β": 70.33, "γ": 75.21}, "minus_measured": {"volume": -0.12, "a": 0.011, "b": -0.051, "c": -0.054, "α": 0.47, "β": -0.37, "γ": -0.25}, "volume_above_measured_percent": -1.2, "magnetic_order": "ferromagnetic", "vCPU_hours": 50, "longest_run": "Our DFT code, r²SCAN+D3 relaxation (44 atoms, 105 k-points, spin-polarised, 13 steps): 22 min on 16 vCPUs (AMD EPYC)"}, {"method": "r²SCAN+D4", "program": "our DFT code", "values": {"volume": 9.94, "a": 5.53, "b": 6.751, "c": 6.953, "α": 64.42, "β": 70.32, "γ": 75.2}, "minus_measured": {"volume": -0.1, "a": 0.016, "b": -0.046, "c": -0.051, "α": 0.45, "β": -0.38, "γ": -0.26}, "volume_above_measured_percent": -1.0, "magnetic_order": "ferromagnetic", "vCPU_hours": 48, "longest_run": "Our DFT code, r²SCAN+D4 relaxation (44 atoms, 105 k-points, spin-polarised, 17 steps): 20 min on 16 vCPUs (AMD EPYC)"}, {"method": "r²SCAN+rVV10", "program": "our DFT code", "values": {"volume": 9.93, "a": 5.528, "b": 6.75, "c": 6.952, "α": 64.44, "β": 70.34, "γ": 75.22}, "minus_measured": {"volume": -0.11, "a": 0.014, "b": -0.047, "c": -0.052, "α": 0.47, "β": -0.36, "γ": -0.24}, "volume_above_measured_percent": -1.1, "magnetic_order": "ferromagnetic", "vCPU_hours": 60, "longest_run": "Our DFT code, r²SCAN+rVV10 relaxation (44 atoms, 105 k-points, spin-polarised, 15 steps): 24 min on 16 vCPUs (Intel Xeon)"}, {"method": "SCAN", "program": "VASP 6.6.1", "values": {"volume": 10.0, "a": 5.551, "b": 6.772, "c": 6.941, "α": 64.27, "β": 70.75, "γ": 75.42}, "minus_measured": {"volume": -0.04, "a": 0.037, "b": -0.025, "c": -0.063, "α": 0.3, "β": 0.05, "γ": -0.04}, "volume_above_measured_percent": -0.4, "magnetic_order": "ferromagnetic, undecided"}], "functionals with a Hubbard U": [{"method": "PBE+U", "program": "our DFT code", "values": {"volume": 10.47, "a": 5.608, "b": 6.929, "c": 7.042, "α": 63.24, "β": 71.45, "γ": 76.47}, "minus_measured": {"volume": 0.43, "a": 0.094, "b": 0.132, "c": 0.038, "α": -0.73, "β": 0.75, "γ": 1.01}, "volume_above_measured_percent": 4.3, "magnetic_order": "ferromagnetic", "vCPU_hours": 28, "longest_run": "Our DFT code, PBE+U relaxation (44 atoms, 48 k-points, spin-polarised, 9 steps): 13 min on 16 vCPUs (Intel Xeon)"}, {"method": "r²SCAN+U", "program": "our DFT code", "values": {"volume": 10.15, "a": 5.553, "b": 6.854, "c": 6.966, "α": 63.31, "β": 71.54, "γ": 76.48}, "minus_measured": {"volume": 0.11, "a": 0.039, "b": 0.057, "c": -0.038, "α": -0.66, "β": 0.84, "γ": 1.02}, "volume_above_measured_percent": 1.1, "magnetic_order": "ferromagnetic", "vCPU_hours": 42, "longest_run": "Our DFT code, r²SCAN+U relaxation (44 atoms, 60 k-points, spin-polarised, 10 steps): 17 min on 16 vCPUs (Intel Xeon)"}], "hybrid functionals": [{"method": "B3LYP", "program": "our DFT code", "values": {"volume": 10.32, "a": 5.569, "b": 6.894, "c": 7.02, "α": 63.45, "β": 71.38, "γ": 76.33}, "minus_measured": {"volume": 0.28, "a": 0.055, "b": 0.097, "c": 0.016, "α": -0.52, "β": 0.68, "γ": 0.87}, "volume_above_measured_percent": 2.8, "magnetic_order": "antiferromagnetic", "vCPU_hours": 298, "longest_run": "Our DFT code, B3LYP relaxation (44 atoms, 16 k-points, spin-polarised, 9 steps): 80 min on 32 vCPUs (Intel Xeon)"}, {"method": "HSE06", "program": "our DFT code", "values": {"volume": 10.06, "a": 5.524, "b": 6.833, "c": 6.96, "α": 63.45, "β": 71.36, "γ": 76.34}, "minus_measured": {"volume": 0.02, "a": 0.01, "b": 0.036, "c": -0.044, "α": -0.52, "β": 0.66, "γ": 0.88}, "volume_above_measured_percent": 0.2, "magnetic_order": "antiferromagnetic", "vCPU_hours": 291, "longest_run": "Our DFT code, HSE06 relaxation (44 atoms, 16 k-points, spin-polarised, 9 steps): 1.9 h on 32 vCPUs (Intel Xeon)"}, {"method": "HSE06+D3", "program": "our DFT code", "values": {"volume": 9.84, "a": 5.48, "b": 6.779, "c": 6.907, "α": 63.56, "β": 71.48, "γ": 76.38}, "minus_measured": {"volume": -0.2, "a": -0.034, "b": -0.018, "c": -0.097, "α": -0.41, "β": 0.78, "γ": 0.92}, "volume_above_measured_percent": -2.0, "magnetic_order": "antiferromagnetic", "vCPU_hours": 308, "longest_run": "Our DFT code, HSE06+D3 relaxation (44 atoms, 16 k-points, spin-polarised, 7 steps): 67 min on 32 vCPUs (AMD EPYC)"}, {"method": "HSEsol", "program": "our DFT code", "values": {"volume": 9.82, "a": 5.479, "b": 6.778, "c": 6.903, "α": 63.49, "β": 71.33, "γ": 76.2}, "minus_measured": {"volume": -0.22, "a": -0.035, "b": -0.019, "c": -0.101, "α": -0.48, "β": 0.63, "γ": 0.74}, "volume_above_measured_percent": -2.2, "magnetic_order": "antiferromagnetic", "vCPU_hours": 259, "longest_run": "Our DFT code, HSEsol relaxation (44 atoms, 16 k-points, spin-polarised, 8 steps): 68 min on 32 vCPUs (Intel Xeon)"}, {"method": "PBE0", "program": "our DFT code", "values": {"volume": 10.06, "a": 5.524, "b": 6.833, "c": 6.959, "α": 63.46, "β": 71.36, "γ": 76.33}, "minus_measured": {"volume": 0.02, "a": 0.01, "b": 0.036, "c": -0.045, "α": -0.51, "β": 0.66, "γ": 0.87}, "volume_above_measured_percent": 0.2, "magnetic_order": "antiferromagnetic", "vCPU_hours": 305, "longest_run": "Our DFT code, PBE0 relaxation (44 atoms, 16 k-points, spin-polarised, 9 steps): 90 min on 32 vCPUs (Intel Xeon)"}, {"method": "r²SCAN0", "program": "our DFT code", "values": {"volume": 9.98, "a": 5.516, "b": 6.806, "c": 6.93, "α": 63.34, "β": 71.59, "γ": 76.81}, "minus_measured": {"volume": -0.06, "a": 0.002, "b": 0.009, "c": -0.074, "α": -0.63, "β": 0.89, "γ": 1.35}, "volume_above_measured_percent": -0.6, "magnetic_order": "antiferromagnetic", "vCPU_hours": 301, "longest_run": "Our DFT code, r²SCAN0 relaxation (44 atoms, 16 k-points, spin-polarised, 7 steps): 77 min on 32 vCPUs (Intel Xeon)"}, {"method": "r²SCANh", "program": "our DFT code", "values": {"volume": 10.04, "a": 5.534, "b": 6.826, "c": 6.94, "α": 63.33, "β": 71.56, "γ": 76.5}, "minus_measured": {"volume": 0.0, "a": 0.02, "b": 0.029, "c": -0.064, "α": -0.64, "β": 0.86, "γ": 1.04}, "volume_above_measured_percent": 0.0, "magnetic_order": "ferromagnetic", "vCPU_hours": 254, "longest_run": "Our DFT code, r²SCANh relaxation (44 atoms, 16 k-points, spin-polarised, 11 steps): 74 min on 32 vCPUs (AMD EPYC)"}]}, "without_a_value": [{"methods": ["r²SCAN in ABINIT"], "why": "It gave no result. It was stopped before it finished."}, {"methods": ["r²SCAN-L in VASP"], "why": "Our set-up doesn't run it."}, {"methods": ["OFR2 in VASP"], "why": "Our set-up doesn't run it."}]}